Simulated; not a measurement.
{"formula": "CaFe4Sb12", "space_group": "Im-3", "property": "stiffness", "units": {"bulk modulus": "GPa"}, "notes": ["Crystals usually soften as they warm, so a modulus that is measured at room temperature tends to lie below the true one at 0 K.", "The starting structure is a calculated one from the Materials Project, with 17 atoms in the primitive cell.", "Each ground state has the lowest of a few collinear magnetic orders, which needn't be the real crystal's.", "A method without structure_from relaxed the crystal itself. Its time sums all of its runs on this crystal, with any search of magnetic orders. A method with structure_from starts from that ground state, whose runs its time leaves out, and so does one with relaxed_again_from, which then relaxes the crystal by its own method. Runs on elements and free atoms, which many crystals share, are mostly left out too. Machines differ, so like runs' times can differ severalfold. K-points are counted before symmetry."], "notes_on_several_methods": [{"methods": "all", "note": "A hybrid's shear constants of a metal may be far from converged on this k-mesh, and any instability may be the mesh's. In one test in PBE0, C₁₁ − C₁₂ ran from −29 to +86 GPa over five meshes."}, {"methods": "all", "note": "Those differ slightly, which adds to the error of any difference between the runs, and can by itself fail a check."}], "caution": "Some of these results are doubtful; see the notes after them.", "measured": [{"quantity": "bulk modulus", "value": 87, "conditions": "give or take 6, at room temperature, by x-ray diffraction under pressure, on a powder", "source": "de Abrantes et al., arXiv:2203.14821, 2022"}], "calculated": {"hybrid functionals": [{"method": "B3LYP", "program": "dft", "structure_from": "B3LYP", "calculation": "small strains in a hybrid", "magnetic_order_of_its_ground_state": "antiferromagnetic", "notes": ["With unscreened exchange a metal's shear constants may be further off."], "values": {"bulk modulus": 46.8}, "minus_measured": {"bulk modulus": -40.2}, "vCPU_hours": 115, "longest_run": "B3LYP relaxation in a fixed cell for the elastic constants (34 atoms, 4 k-points, spin-polarised, 7 steps): 1.7 h on 32 vCPUs (AMD EPYC)", "notes_on_the_results": {"notes": ["The DFT code strained the relaxed crystal in B3LYP. Its largest moment is 2.10 μB. Its stresses are corrected for a coarse k-mesh by runs of r²SCAN."]}}, {"method": "HSE06", "program": "dft", "structure_from": "HSE06", "calculation": "small strains in HSE06", "magnetic_order_of_its_ground_state": "antiferromagnetic", "values": {"bulk modulus": 71.2}, "minus_measured": {"bulk modulus": -15.8}, "vCPU_hours": 51, "longest_run": "HSE06 relaxation in a fixed cell for the elastic constants (34 atoms, 4 k-points, spin-polarised, 4 steps): 36 min on 32 vCPUs (AMD EPYC)", "notes_on_the_results": {"notes": ["The DFT code strained the relaxed crystal in HSE06. Its largest moment is 2.18 μB. Its stresses are corrected for a coarse k-mesh by runs of r²SCAN."]}}, {"method": "HSE06+D3", "program": "dft", "structure_from": "HSE06+D3", "calculation": "small strains in HSE06", "magnetic_order_of_its_ground_state": "antiferromagnetic", "values": {"bulk modulus": 72.7}, "minus_measured": {"bulk modulus": -14.3}, "vCPU_hours": 239, "longest_run": "r²SCAN+rVV10 relaxation in a fixed cell for the elastic constants (34 atoms, 6×6×6 k-mesh, spin-polarised, 7 steps): 2.8 h on 16 vCPUs (AMD EPYC)", "notes_on_the_results": {"notes": ["The DFT code strained the relaxed crystal in HSE06+D3. Its largest moment is 1.81 μB. Its stresses are corrected for a coarse k-mesh by runs of r²SCAN+rVV10."]}}, {"method": "HSEsol", "program": "dft", "structure_from": "HSEsol", "calculation": "small strains in a hybrid", "magnetic_order_of_its_ground_state": "antiferromagnetic", "values": {"bulk modulus": 69.2}, "minus_measured": {"bulk modulus": -17.8}, "vCPU_hours": 141, "longest_run": "HSEsol relaxation in a fixed cell for the elastic constants (34 atoms, 2×2×2 k-mesh, spin-polarised, 5 steps): 93 min on 32 vCPUs (AMD EPYC)", "notes_on_the_results": {"notes": ["The DFT code strained the relaxed crystal in HSEsol. Its largest moment is 1.91 μB. Its stresses are corrected for a coarse k-mesh by runs of r²SCAN."]}}, {"method": "r²SCANh", "program": "dft", "structure_from": "r²SCANh", "calculation": "small strains in a hybrid", "magnetic_order_of_its_ground_state": "antiferromagnetic", "notes": ["With unscreened exchange a metal's shear constants may be further off."], "values": {"bulk modulus": 66.5}, "minus_measured": {"bulk modulus": -20.5}, "vCPU_hours": 73, "longest_run": "r²SCANh relaxation in a fixed cell for the elastic constants (34 atoms, 2×2×2 k-mesh, spin-polarised, 4 steps): 54 min on 32 vCPUs (AMD EPYC)", "notes_on_the_results": {"notes": ["The DFT code strained the relaxed crystal in r²SCANh. Its largest moment is 1.93 μB. Its stresses are corrected for a coarse k-mesh by runs of r²SCAN."]}}]}, "without_a_value": [{"methods": ["small strains in a hybrid, on PBE0"], "why": "It ran, and gave no value of this that we count. Its report says: There are no reliable elastic constants in PBE0. A strained cell lies 1.8 meV per atom lower than it would if its stress were linear in the strain, so the stresses give no reliable elastic constants. That can happen where a strain lets an open shell's orbitals or spins settle into another state, or where the crystal is near an instability."}, {"methods": ["small strains in a hybrid, on r²SCAN0"], "why": "It ran, and gave no value of this that we count. Its report says: There are no reliable elastic constants in r²SCAN0. A strained cell lies 1.9 meV per atom lower than it would if its stress were linear in the strain, so the stresses give no reliable elastic constants. That can happen where a strain lets an open shell's orbitals or spins settle into another state, or where the crystal is near an instability."}], "notes_on_the_results": {"notes_on_several_methods": [{"methods": "all", "note": "r²SCAN has next to no gap there, so that correction is rough."}]}}